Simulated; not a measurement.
{"formula": "U3Si", "space_group": "I4/mcm", "property": "formation and cohesive energy", "units": {"formation energy": "eV per atom", "cohesive energy": "eV per atom"}, "notes": ["A measured enthalpy of formation is usually for about 298 K, and from the elements in their standard states. It includes zero-point motion and the heat that the compound and its elements take up from 0 K, which a calculated formation energy leaves out.", "The measured volume is a single paper's, mostly at room temperature, and other papers' can differ from it by 1 or 2%.", "The starting structure is a measured one from the Crystallography Open Database, with 8 atoms in the primitive cell.", "Each ground state has the lowest of a few collinear magnetic orders, which needn't be the real crystal's.", "A method without structure_from relaxed the crystal itself. Its time sums all of its runs on this crystal, with any search of magnetic orders. A method with structure_from starts from that ground state, whose runs its time leaves out, and so does one with relaxed_again_from, which then relaxes the crystal by its own method. Runs on elements and free atoms, which many crystals share, are mostly left out too. Machines differ, so like runs' times can differ severalfold. K-points are counted before symmetry."], "measured": [{"quantity": "enthalpy of formation", "value": -0.271, "conditions": "at 298 K, by calorimetry, taken here to be of the form with space group I4/mcm", "source": "quoted by He et al., arXiv:1701.04962, 2017"}, {"quantity": "cohesive energy", "value": 5.58, "conditions": "as an enthalpy, which we made from the first enthalpy of formation above and the elements' measured enthalpies of atomisation at 298 K", "source": "for the elements, Cox et al., CODATA Key Values for Thermodynamics, 1989", "remark": "Vibrations, and the free atoms' spin–orbit coupling, usually put such a value below the cohesive energy that is calculated without them, most of all with light or with heavy elements."}], "calculated": {"learned potentials": [{"method": "MACE-MPA-0 (a learned potential that was trained on PBE), at its own relaxed structure and not DFT's", "program": "UPET 0.3.1; MACE 0.3.16; ASE 3.30", "values": {"formation energy": -0.229}, "minus_measured": {"formation energy": 0.042}, "vCPU_hours": 0.32, "longest_run": "The learned potentials MACE-MPA-0, PET-OMat and PET-OMATPES, relaxation in each (8 atoms): 36 s on 4 vCPUs (AMD EPYC)", "time_is_shared_with": ["PET-OMATPES", "PET-OMat"]}, {"method": "PET-OMat (a learned potential that was trained on PBE), at its own relaxed structure and not DFT's", "program": "UPET 0.3.1; MACE 0.3.16; ASE 3.30", "values": {"formation energy": -0.262}, "minus_measured": {"formation energy": 0.009}, "vCPU_hours": 0.32, "longest_run": "The learned potentials MACE-MPA-0, PET-OMat and PET-OMATPES, relaxation in each (8 atoms): 36 s on 4 vCPUs (AMD EPYC)", "time_is_shared_with": ["PET-OMATPES", "MACE-MPA-0"]}, {"method": "PET-OMATPES (a learned potential that was trained on r²SCAN), at its own relaxed structure and not DFT's", "program": "UPET 0.3.1; MACE 0.3.16; ASE 3.30", "values": {"formation energy": -0.262}, "minus_measured": {"formation energy": 0.009}, "vCPU_hours": 0.32, "longest_run": "The learned potentials MACE-MPA-0, PET-OMat and PET-OMATPES, relaxation in each (8 atoms): 36 s on 4 vCPUs (AMD EPYC)", "time_is_shared_with": ["PET-OMat", "MACE-MPA-0"]}], "the local density approximation": [{"method": "LDA", "program": "our DFT code", "notes": ["Its PAW files were made for PBE, and in tests two programs' LDA formation energies typically differed by 0.01 eV per atom, and by 0.02 in oxides."], "values": {"formation energy": -0.207}, "minus_measured": {"formation energy": 0.064}, "volume_above_measured_percent": -8.6, "magnetic_order": "none", "vCPU_hours": 0.5, "longest_run": "Our DFT code, LDA single point (8 atoms, 6×6×6 k-mesh, spin-polarised, light settings): 82 s on 4 vCPUs (AMD EPYC)"}], "GGAs": [{"method": "AM05", "program": "VASP 6.6.1", "values": {"formation energy": -0.258}, "minus_measured": {"formation energy": 0.013}, "volume_above_measured_percent": -8.0, "magnetic_order": "none"}, {"method": "BLYP", "program": "our DFT code", "values": {"formation energy": -0.181}, "minus_measured": {"formation energy": 0.09}, "volume_above_measured_percent": 5.7, "magnetic_order": "none", "vCPU_hours": 1.4, "longest_run": "Our DFT code, BLYP single point (16 atoms, 96 k-points, spin-polarised, light settings): 6.7 min on 4 vCPUs (Intel Xeon)"}, {"method": "PBE", "program": "VASP 6.6.1", "values": {"formation energy": -0.258}, "minus_measured": {"formation energy": 0.013}, "volume_above_measured_percent": -2.7, "magnetic_order": "none"}, {"method": "PBE", "program": "our DFT code", "values": {"formation energy": -0.25}, "minus_measured": {"formation energy": 0.021}, "volume_above_measured_percent": -2.7, "magnetic_order": "none", "vCPU_hours": 0.89, "longest_run": "Our DFT code, PBE single point (16 atoms, 100 k-points, spin-polarised, light settings): 4.2 min on 4 vCPUs (Intel Xeon)"}, {"method": "PBEsol", "program": "our DFT code", "values": {"formation energy": -0.237}, "minus_measured": {"formation energy": 0.034}, "volume_above_measured_percent": -7.0, "magnetic_order": "none", "vCPU_hours": 0.59, "longest_run": "Our DFT code, PBEsol single point (8 atoms, 6×6×6 k-mesh, spin-polarised, light settings): 1.9 min on 4 vCPUs (AMD EPYC)"}, {"method": "PBEsol", "program": "VASP 6.6.1", "values": {"formation energy": -0.246}, "minus_measured": {"formation energy": 0.025}, "volume_above_measured_percent": -7.0, "magnetic_order": "none"}, {"method": "revPBE", "program": "our DFT code", "values": {"formation energy": -0.254}, "minus_measured": {"formation energy": 0.017}, "volume_above_measured_percent": -1.5, "magnetic_order": "none", "vCPU_hours": 0.83, "longest_run": "Our DFT code, revPBE single point (8 atoms, 200 k-points, spin-polarised, light settings): 3.1 min on 4 vCPUs (Intel Xeon)"}, {"method": "RPBE", "program": "our DFT code", "values": {"formation energy": -0.255}, "minus_measured": {"formation energy": 0.016}, "volume_above_measured_percent": -1.0, "magnetic_order": "none", "vCPU_hours": 1.2, "longest_run": "Our DFT code, RPBE single point (16 atoms, 100 k-points, spin-polarised, light settings): 4.5 min on 4 vCPUs (Intel Xeon)"}], "GGAs with dispersion forces": [{"method": "BEEF-vdW", "program": "VASP 6.6.1", "values": {"formation energy": -0.271}, "minus_measured": {"formation energy": 0.0}, "volume_above_measured_percent": -1.8, "magnetic_order": "none, undecided"}, {"method": "optB86b-vdW", "program": "VASP 6.6.1", "values": {"formation energy": -0.241}, "minus_measured": {"formation energy": 0.03}, "volume_above_measured_percent": -3.8, "magnetic_order": "none"}, {"method": "optB88-vdW", "program": "VASP 6.6.1", "values": {"formation energy": -0.221}, "minus_measured": {"formation energy": 0.05}, "volume_above_measured_percent": -0.8, "magnetic_order": "none"}, {"method": "PBE+D3", "program": "our DFT code", "values": {"formation energy": -0.262}, "minus_measured": {"formation energy": 0.009}, "volume_above_measured_percent": -6.8, "magnetic_order": "none", "vCPU_hours": 0.63, "longest_run": "Our DFT code, PBE+D3 single point (8 atoms, 6×6×6 k-mesh, spin-polarised, light settings): 1.8 min on 4 vCPUs (AMD EPYC)"}, {"method": "rev-vdW-DF2", "program": "VASP 6.6.1", "values": {"formation energy": -0.24}, "minus_measured": {"formation energy": 0.031}, "volume_above_measured_percent": -3.7, "magnetic_order": "none"}, {"method": "revPBE+D3", "program": "our DFT code", "values": {"formation energy": -0.286}, "minus_measured": {"formation energy": -0.015}, "volume_above_measured_percent": -8.7, "magnetic_order": "none", "vCPU_hours": 0.64, "longest_run": "Our DFT code, revPBE+D3 single point (8 atoms, 6×6×6 k-mesh, spin-polarised, light settings): 2.1 min on 4 vCPUs (AMD EPYC)"}, {"method": "rVV10", "program": "VASP 6.6.1", "values": {"formation energy": -0.265}, "minus_measured": {"formation energy": 0.006}, "volume_above_measured_percent": 2.7, "magnetic_order": "none"}, {"method": "vdW-DF-cx", "program": "VASP 6.6.1", "values": {"formation energy": -0.245}, "minus_measured": {"formation energy": 0.026}, "volume_above_measured_percent": -5.4, "magnetic_order": "none"}, {"method": "vdW-DF2", "program": "VASP 6.6.1", "values": {"formation energy": -0.217}, "minus_measured": {"formation energy": 0.054}, "volume_above_measured_percent": 11.4, "magnetic_order": "antiferromagnetic"}, {"method": "vdW-DF3-opt2", "program": "VASP 6.6.1", "values": {"formation energy": -0.24}, "minus_measured": {"formation energy": 0.031}, "volume_above_measured_percent": -4.0, "magnetic_order": "none"}, {"method": "BEEF-vdW, with its ensemble's spread", "program": "VASP 6.6.1", "relaxed_again_from": "r²SCAN", "magnetic_order_of_its_ground_state": "ferromagnetic", "uncertainty_of_the_calculation": {"formation energy": 0.09}, "values": {"formation energy": -0.271}, "minus_measured": {"formation energy": 0.0}}], "meta-GGAs": [{"method": "LAK", "program": "VASP 6.6.1", "values": {"formation energy": -0.266}, "minus_measured": {"formation energy": 0.005}, "volume_above_measured_percent": 9.1, "magnetic_order": "antiferromagnetic", "notes_on_the_results": {"notes": ["Its formation energy is from distorted γ-U (space group Fmmm, antiferromagnetic in LAK, unlike the real metal; LAK puts this form 40 meV per atom lower than α-U) and Si (space group Fd-3m)."]}}, {"method": "MS2", "program": "VASP 6.6.1", "values": {"formation energy": -0.139}, "minus_measured": {"formation energy": 0.132}, "volume_above_measured_percent": -8.3, "magnetic_order": "none"}, {"method": "OFR2", "program": "VASP 6.6.1", "notes": ["In our tests this functional took one or more elements, which it isn't run on, to energies that seem too low by over 0.1 eV per atom. A compound could do the same."], "values": {"formation energy": -0.221}, "minus_measured": {"formation energy": 0.05}, "volume_above_measured_percent": -5.9, "magnetic_order": "none"}, {"method": "revTPSS", "program": "VASP 6.6.1", "notes": ["In our tests this functional took one or more elements, which it isn't run on, to energies that seem too low by over 0.1 eV per atom. A compound could do the same."], "values": {"formation energy": -0.28}, "minus_measured": {"formation energy": -0.009}, "volume_above_measured_percent": -7.1, "magnetic_order": "none"}, {"method": "r²SCAN", "program": "our DFT code", "values": {"formation energy": -0.252, "cohesive energy": 5.52}, "minus_measured": {"formation energy": 0.019, "cohesive energy": -0.06}, "volume_above_measured_percent": -3.6, "magnetic_order": "ferromagnetic", "vCPU_hours": 5.6, "longest_run": "Our DFT code, r²SCAN single point (8 atoms, 200 k-points, spin-polarised, light settings): 5.2 min on 4 vCPUs (Intel Xeon)"}, {"method": "r²SCAN", "program": "VASP 6.6.1", "values": {"formation energy": -0.267, "cohesive energy": 5.59}, "minus_measured": {"formation energy": 0.004, "cohesive energy": 0.01}, "volume_above_measured_percent": -3.5, "magnetic_order": "ferromagnetic, undecided"}, {"method": "r²SCAN+D3", "program": "our DFT code", "values": {"formation energy": -0.254}, "minus_measured": {"formation energy": 0.017}, "volume_above_measured_percent": -5.5, "magnetic_order": "ferromagnetic, undecided", "vCPU_hours": 3.5, "longest_run": "Our DFT code, r²SCAN+D3 single point (8 atoms, 200 k-points, spin-polarised, light settings): 4.4 min on 4 vCPUs (AMD EPYC)"}, {"method": "r²SCAN+D4", "program": "our DFT code", "values": {"formation energy": -0.26}, "minus_measured": {"formation energy": 0.011}, "volume_above_measured_percent": -4.7, "magnetic_order": "ferromagnetic", "vCPU_hours": 3.8, "longest_run": "Our DFT code, r²SCAN+D4 single point (8 atoms, 200 k-points, spin-polarised, light settings): 3.9 min on 4 vCPUs (Intel Xeon)"}, {"method": "r²SCAN+rVV10", "program": "our DFT code", "values": {"formation energy": -0.242, "cohesive energy": 5.95}, "minus_measured": {"formation energy": 0.029, "cohesive energy": 0.37}, "volume_above_measured_percent": -4.9, "magnetic_order": "ferromagnetic, undecided", "vCPU_hours": 4.3, "longest_run": "Our DFT code, r²SCAN+rVV10 relaxation (8 atoms, 600 k-points, spin-polarised, 5 steps): 3.8 min on 16 vCPUs (AMD EPYC)"}, {"method": "SCAN", "program": "VASP 6.6.1", "notes": ["In our first four compounds of uranium, SCAN in VASP lay unusually far from r²SCAN, by 0.6 to 0.9 eV per U and 3 to 5% in volume. We haven't checked whether that comes from the functional or from its PAW file, which was made for PBE."], "values": {"formation energy": -0.159}, "minus_measured": {"formation energy": 0.112}, "volume_above_measured_percent": -8.5, "magnetic_order": "none"}, {"method": "r²SCAN+rVV10, corrected for spin–orbit coupling", "program": "our DFT code", "structure_from": "r²SCAN+rVV10", "spin_orbit_shift_from": {"formation energy": "r²SCAN+rVV10+SOC in our DFT code"}, "values": {"formation energy": -0.255}, "minus_measured": {"formation energy": 0.016}, "vCPU_hours": 0.47, "longest_run": "Our DFT code, r²SCAN+rVV10+SOC single point with density of states (8 atoms, 5×5×5 k-mesh, 10×10×10 k-mesh for the density of states): 1.8 min on 16 vCPUs (AMD EPYC)"}, {"method": "r²SCAN, corrected for spin–orbit coupling", "program": "our DFT code", "structure_from": "r²SCAN", "spin_orbit_shift_from": {"formation energy": "r²SCAN+SOC in our DFT code"}, "values": {"formation energy": -0.264}, "minus_measured": {"formation energy": 0.007}, "vCPU_hours": 0.5, "longest_run": "Our DFT code, r²SCAN+SOC single point with density of states (8 atoms, 5×5×5 k-mesh, 10×10×10 k-mesh for the density of states): 1.9 min on 16 vCPUs (AMD EPYC)"}], "hybrid functionals": [{"method": "B3LYP", "program": "our DFT code", "notes": ["Elemental U has several states of the f electrons in B3LYP, and we haven't checked that the lowest is found. So a formation energy is less sure than usual."], "values": {"formation energy": -0.308}, "minus_measured": {"formation energy": -0.037}, "volume_above_measured_percent": 9.3, "magnetic_order": "ferrimagnetic", "vCPU_hours": 46, "longest_run": "Our DFT code, B3LYP relaxation (16 atoms, 54 k-points, spin-polarised, 11 steps): 75 min on 16 vCPUs (AMD EPYC)", "notes_on_the_results": {"notes": ["Its relaxed structure has space group P4/mbm."]}}, {"method": "HSE06", "program": "our DFT code", "notes": ["Elemental U has several states of the f electrons in HSE06, and we haven't checked that the lowest is found. So a formation energy is less sure than usual."], "values": {"formation energy": -0.365}, "minus_measured": {"formation energy": -0.094}, "volume_above_measured_percent": -1.7, "magnetic_order": "antiferromagnetic", "vCPU_hours": 25, "longest_run": "Our DFT code, HSE06 relaxation (16 atoms, 54 k-points, spin-polarised, 6 steps): 26 min on 16 vCPUs (AMD EPYC)"}, {"method": "HSE06+D3", "program": "our DFT code", "notes": ["Elemental U has several states of the f electrons in HSE06+D3, and we haven't checked that the lowest is found. So a formation energy is less sure than usual."], "values": {"formation energy": -0.302}, "minus_measured": {"formation energy": -0.031}, "volume_above_measured_percent": -8.3, "magnetic_order": "antiferromagnetic", "vCPU_hours": 16, "longest_run": "Our DFT code, HSE06+D3 relaxation (8 atoms, 75 k-points, spin-polarised, 6 steps): 22 min on 16 vCPUs (AMD EPYC)"}, {"method": "HSEsol", "program": "our DFT code", "notes": ["Elemental U has several states of the f electrons in HSEsol, and we haven't checked that the lowest is found. So a formation energy is less sure than usual."], "values": {"formation energy": -0.316}, "minus_measured": {"formation energy": -0.045}, "volume_above_measured_percent": -4.8, "magnetic_order": "antiferromagnetic", "vCPU_hours": 26, "longest_run": "Our DFT code, HSEsol relaxation (16 atoms, 54 k-points, spin-polarised, 6 steps): 35 min on 16 vCPUs (AMD EPYC)"}, {"method": "PBE0", "program": "our DFT code", "notes": ["Elemental U has several states of the f electrons in PBE0, and we haven't checked that the lowest is found. So a formation energy is less sure than usual."], "values": {"formation energy": -0.316}, "minus_measured": {"formation energy": -0.045}, "volume_above_measured_percent": -5.7, "magnetic_order": "ferrimagnetic", "vCPU_hours": 50, "longest_run": "Our DFT code, PBE0 relaxation (16 atoms, 54 k-points, spin-polarised, 8 steps): 64 min on 16 vCPUs (AMD EPYC)"}, {"method": "r²SCAN0", "program": "our DFT code", "notes": ["Elemental U has several states of the f electrons in r²SCAN0, and we haven't checked that the lowest is found. So a formation energy is less sure than usual."], "values": {"formation energy": -0.65}, "minus_measured": {"formation energy": -0.379}, "volume_above_measured_percent": 16.3, "magnetic_order": "ferrimagnetic", "vCPU_hours": 80, "longest_run": "Our DFT code, r²SCAN0 single point, with its SCF unconverged (16 atoms, 54 k-points, spin-polarised): 85 min on 16 vCPUs (AMD EPYC)"}, {"method": "r²SCANh", "program": "our DFT code", "notes": ["Elemental U has several states of the f electrons in r²SCANh, and we haven't checked that the lowest is found. So a formation energy is less sure than usual."], "values": {"formation energy": -0.314}, "minus_measured": {"formation energy": -0.043}, "volume_above_measured_percent": -2.1, "magnetic_order": "antiferromagnetic, undecided", "vCPU_hours": 22, "longest_run": "Our DFT code, r²SCANh relaxation (16 atoms, 54 k-points, spin-polarised, 6 steps): 24 min on 16 vCPUs (AMD EPYC)"}, {"method": "HSE06, corrected for spin–orbit coupling", "program": "our DFT code", "structure_from": "HSE06", "spin_orbit_shift_from": {"formation energy": "r²SCAN+SOC in our DFT code"}, "notes": ["Elemental U has several states of the f electrons in HSE06, and we haven't checked that the lowest is found. So a formation energy is less sure than usual."], "values": {"formation energy": -0.377}, "minus_measured": {"formation energy": -0.106}, "vCPU_hours": 2.3, "longest_run": "Our DFT code, r²SCAN+SOC single point with density of states (16 atoms, 64 k-points, 512-point k-mesh for the density of states): 8.5 min on 16 vCPUs (AMD EPYC)"}], "the RPA": [{"method": "RPA", "program": "VASP 6.6.1", "structure_from": "r²SCAN", "magnetic_order_of_its_ground_state": "ferromagnetic", "uncertainty_of_the_calculation": {"formation energy": 0.46}, "notes": ["In our tests VASP's RPA missed the measured formation enthalpies of seven relaxed compounds of Th, U, Np and Pu by 0.20 eV per atom on average, mostly by binding them too weakly, and r²SCAN by 0.07.", "In our two tests on magnetic alloys the RPA was no surer than r²SCAN: both came within 0.02 eV per atom of CoPt's measured formation enthalpy, and bound FePt about 0.1 too strongly.", "The RPA's orbitals, r²SCAN's and not PBEsol's, were chosen here partly because they matched measured energies and volumes slightly better, in tests that may have included this crystal."], "values": {"formation energy": -0.38}, "minus_measured": {"formation energy": -0.11}}]}, "without_a_value": [{"methods": ["r²SCAN in ABINIT"], "why": "Our set-up doesn't run it."}, {"methods": ["r²SCAN-L in VASP"], "why": "It gave no result. The electrons settled in another state when the bands were calculated."}, {"methods": ["AFQMC on cohesion, on r²SCAN in our DFT code"], "why": "Our set-up doesn't run it: This set-up of AFQMC has no energy for a free atom of U."}, {"methods": ["diffusion Monte Carlo on cohesion, on r²SCAN in our DFT code"], "why": "Our set-up doesn't run it: This tool has no energy for a free atom of U."}]}